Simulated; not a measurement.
{"formula": "NiTe2", "space_group": "P-3m1", "property": "magnetic order and moments", "units": {}, "notes": ["The measured volume is a single paper's, mostly at room temperature, and other papers' can differ from it by 1 or 2%.", "The starting structure is a measured one from the Crystallography Open Database, with 3 atoms in the primitive cell.", "The ground states with a U are in PBE+U (U = 6.2 eV on Ni).", "Each ground state has the lowest of a few collinear magnetic orders, which needn't be the real crystal's.", "A method without structure_from relaxed the crystal itself. Its time sums all of its runs on this crystal, with any search of magnetic orders. A method with structure_from starts from that ground state, whose runs its time leaves out, and so does one with relaxed_again_from, which then relaxes the crystal by its own method. Runs on elements and free atoms, which many crystals share, are mostly left out too. Machines differ, so like runs' times can differ severalfold. K-points are counted before symmetry."], "measured": [{"quantity": "magnetic order", "value": "none", "conditions": "a Pauli paramagnet, down to a low temperature, by magnetic susceptibility, on a single crystal", "source": "Zheng et al., arXiv:2009.01153, 2020"}], "calculated": {"the local density approximation": [{"method": "LDA, among collinear orders", "program": "our DFT code", "values": {"magnetic order": "none"}, "volume_above_measured_percent": -7.3, "vCPU_hours": 0.11, "longest_run": "Our DFT code, LDA single point (6 atoms, 432 k-points, spin-polarised, light settings): 12 s on 4 vCPUs (Intel Xeon)"}], "GGAs": [{"method": "AM05, among collinear orders", "program": "VASP 6.6.1", "values": {"magnetic order": "none"}, "volume_above_measured_percent": -4.9}, {"method": "BLYP, among collinear orders", "program": "our DFT code", "values": {"magnetic order": "none"}, "volume_above_measured_percent": 17.2, "vCPU_hours": 0.12, "longest_run": "Our DFT code, BLYP relaxation (3 atoms, 700 k-points, 8 steps): 10 s on 4 vCPUs (AMD EPYC)"}, {"method": "PBE, among collinear orders", "program": "our DFT code", "values": {"magnetic order": "none"}, "volume_above_measured_percent": 1.7, "vCPU_hours": 0.11, "longest_run": "Our DFT code, PBE relaxation (3 atoms, 3,757 k-points, 6 steps): 9 s on 16 vCPUs (AMD EPYC)"}, {"method": "PBEsol, among collinear orders", "program": "our DFT code", "values": {"magnetic order": "none"}, "volume_above_measured_percent": -5.0, "vCPU_hours": 0.11, "longest_run": "Our DFT code, PBEsol single point (6 atoms, 432 k-points, spin-polarised, light settings): 14 s on 4 vCPUs (Intel Xeon)"}, {"method": "revPBE, among collinear orders", "program": "our DFT code", "values": {"magnetic order": "none"}, "volume_above_measured_percent": 5.0, "vCPU_hours": 0.12, "longest_run": "Our DFT code, revPBE single point (6 atoms, 288 k-points, spin-polarised, light settings): 11 s on 4 vCPUs (Intel Xeon)"}, {"method": "RPBE, among collinear orders", "program": "our DFT code", "values": {"magnetic order": "none"}, "volume_above_measured_percent": 6.7, "vCPU_hours": 0.12, "longest_run": "Our DFT code, RPBE single point (6 atoms, 288 k-points, spin-polarised, light settings): 10 s on 4 vCPUs (AMD EPYC)"}], "GGAs with dispersion forces": [{"method": "BEEF-vdW, among collinear orders", "program": "VASP 6.6.1", "values": {"magnetic order": "none"}, "volume_above_measured_percent": 5.5}, {"method": "optB86b-vdW, among collinear orders", "program": "VASP 6.6.1", "values": {"magnetic order": "none"}, "volume_above_measured_percent": -1.5}, {"method": "optB88-vdW, among collinear orders", "program": "VASP 6.6.1", "values": {"magnetic order": "none"}, "volume_above_measured_percent": 1.9}, {"method": "PBE+D3, among collinear orders", "program": "our DFT code", "caution": "Some of these results are doubtful; see the notes after them.", "values": {"magnetic order": "none"}, "volume_above_measured_percent": -5.0, "vCPU_hours": 0.17, "longest_run": "Our DFT code, PBE+D3 relaxation (3 atoms, 3,757 k-points, 6 steps): 20 s on 16 vCPUs (Intel Xeon)", "notes_on_the_results": {"notes": ["D3's coefficients change steeply with this crystal's size, which may have given it a false cell, energy, modulus or magnetic order."]}}, {"method": "rev-vdW-DF2, among collinear orders", "program": "VASP 6.6.1", "values": {"magnetic order": "none"}, "volume_above_measured_percent": -1.2}, {"method": "revPBE+D3, among collinear orders", "program": "our DFT code", "caution": "Some of these results are doubtful; see the notes after them.", "values": {"magnetic order": "none"}, "volume_above_measured_percent": -7.7, "vCPU_hours": 0.1, "longest_run": "Our DFT code, revPBE+D3 relaxation (3 atoms, 3,757 k-points, 5 steps): 18 s on 4 vCPUs (AMD EPYC)", "notes_on_the_results": {"notes": ["D3's coefficients change steeply with this crystal's size, which may have given it a false cell, energy, modulus or magnetic order."]}}, {"method": "rVV10, among collinear orders", "program": "VASP 6.6.1", "values": {"magnetic order": "none"}, "volume_above_measured_percent": 5.4}, {"method": "vdW-DF-cx, among collinear orders", "program": "VASP 6.6.1", "values": {"magnetic order": "none"}, "volume_above_measured_percent": -3.8}, {"method": "vdW-DF2, among collinear orders", "program": "VASP 6.6.1", "values": {"magnetic order": "none"}, "volume_above_measured_percent": 17.5}, {"method": "vdW-DF3-opt2, among collinear orders", "program": "VASP 6.6.1", "values": {"magnetic order": "none"}, "volume_above_measured_percent": -1.8}], "meta-GGAs": [{"method": "LAK, among collinear orders", "program": "VASP 6.6.1", "values": {"magnetic order": "none"}, "volume_above_measured_percent": 14.4}, {"method": "OFR2, among collinear orders", "program": "VASP 6.6.1", "values": {"magnetic order": "none"}, "volume_above_measured_percent": -2.7}, {"method": "revTPSS, among collinear orders", "program": "VASP 6.6.1", "values": {"magnetic order": "none"}, "volume_above_measured_percent": -3.0}, {"method": "r²SCAN+D3, among collinear orders", "program": "our DFT code", "values": {"magnetic order": "none"}, "volume_above_measured_percent": -2.3, "vCPU_hours": 0.32, "longest_run": "Our DFT code, r²SCAN+D3 relaxation (3 atoms, 3,757 k-points, spin-polarised, 6 steps): 16 s on 16 vCPUs (AMD EPYC)"}, {"method": "r²SCAN+D4, among collinear orders", "program": "our DFT code", "values": {"magnetic order": "none"}, "volume_above_measured_percent": -1.0, "vCPU_hours": 0.28, "longest_run": "Our DFT code, r²SCAN+D4 relaxation (3 atoms, 3,757 k-points, spin-polarised, 6 steps): 17 s on 16 vCPUs (AMD EPYC)"}, {"method": "r²SCAN+rVV10, among collinear orders", "program": "our DFT code", "values": {"magnetic order": "none"}, "volume_above_measured_percent": -1.4, "vCPU_hours": 0.34, "longest_run": "Our DFT code, r²SCAN+rVV10 relaxation (3 atoms, 3,757 k-points, spin-polarised, 6 steps): 1.8 min on 4 vCPUs (Intel Xeon Platinum 8488C)"}, {"method": "r²SCAN, among collinear orders", "program": "our DFT code", "values": {"magnetic order": "none"}, "volume_above_measured_percent": 2.0, "vCPU_hours": 0.47, "longest_run": "Our DFT code, r²SCAN relaxation (3 atoms, 3,468 k-points, spin-polarised, 6 steps): 42 s on 16 vCPUs (Intel Xeon)"}, {"method": "r²SCAN, among collinear orders", "program": "VASP 6.6.1", "values": {"magnetic order": "none"}, "volume_above_measured_percent": 1.8}], "functionals with a Hubbard U": [{"method": "PBE+U, among collinear orders", "program": "our DFT code", "qualified_as": {"magnetic order": "undecided"}, "values": {"magnetic order": "ferromagnetic"}, "volume_above_measured_percent": 19.6, "vCPU_hours": 5.5, "longest_run": "Our DFT code, PBE+U relaxation (12 atoms, 1,152 k-points, spin-polarised, 7 steps): 11 min on 16 vCPUs (Intel Xeon)", "notes_on_the_results": {"notes": ["Its relaxed structure has space group C2/m."]}}], "hybrid functionals": [{"method": "B3LYP, among a few collinear orders from r²SCAN's search", "program": "our DFT code", "qualified_as": {"magnetic order": "its energy against the other sort of order wasn't established"}, "values": {"magnetic order": "ferromagnetic"}, "volume_above_measured_percent": 14.0, "vCPU_hours": 8.1, "longest_run": "Our DFT code, B3LYP relaxation (3 atoms, 384 k-points, spin-polarised, 5 steps): 8.1 min on 16 vCPUs (AMD EPYC)"}, {"method": "HSE06+D3, among a few collinear orders from r²SCAN's search", "program": "our DFT code", "qualified_as": {"magnetic order": "its energy against the other sort of order wasn't established"}, "caution": "Some of these results are doubtful; see the notes after them.", "values": {"magnetic order": "ferromagnetic"}, "volume_above_measured_percent": -8.0, "vCPU_hours": 6.6, "longest_run": "Our DFT code, HSE06+D3 relaxation (3 atoms, 384 k-points, spin-polarised, 9 steps): 10 min on 16 vCPUs (AMD EPYC)", "notes_on_the_results": {"notes": ["D3's coefficients change steeply with this crystal's size, which may have given it a false cell, energy, modulus or magnetic order."]}}, {"method": "HSEsol, among a few collinear orders from r²SCAN's search", "program": "our DFT code", "qualified_as": {"magnetic order": "its energy against the other sort of order wasn't established"}, "values": {"magnetic order": "ferromagnetic"}, "volume_above_measured_percent": -4.4, "vCPU_hours": 5.8, "longest_run": "Our DFT code, HSEsol relaxation (3 atoms, 384 k-points, spin-polarised, 9 steps): 11 min on 16 vCPUs (AMD EPYC)"}, {"method": "PBE0, among a few collinear orders from r²SCAN's search", "program": "our DFT code", "qualified_as": {"magnetic order": "its energy against the other sort of order wasn't established"}, "values": {"magnetic order": "ferromagnetic"}, "volume_above_measured_percent": 0.3, "vCPU_hours": 5.9, "longest_run": "Our DFT code, PBE0 relaxation (3 atoms, 384 k-points, spin-polarised, 6 steps): 13 min on 16 vCPUs (Intel Xeon)"}, {"method": "r²SCAN0, among a few collinear orders from r²SCAN's search", "program": "our DFT code", "qualified_as": {"magnetic order": "its energy against the other sort of order wasn't established"}, "values": {"magnetic order": "ferromagnetic"}, "volume_above_measured_percent": 3.2, "vCPU_hours": 4.5, "longest_run": "Our DFT code, r²SCAN0 relaxation (3 atoms, 384 k-points, spin-polarised, 6 steps): 6.3 min on 16 vCPUs (AMD EPYC)"}, {"method": "r²SCANh, among a few collinear orders from r²SCAN's search", "program": "our DFT code", "qualified_as": {"magnetic order": "its energy against the other sort of order wasn't established"}, "values": {"magnetic order": "ferromagnetic"}, "volume_above_measured_percent": 1.0, "vCPU_hours": 3.1, "longest_run": "Our DFT code, r²SCANh relaxation (3 atoms, 384 k-points, spin-polarised, 6 steps): 4.5 min on 16 vCPUs (AMD EPYC)"}]}, "without_a_value": [{"methods": ["SCAN in VASP"], "why": "Our set-up doesn't run it."}, {"methods": ["MS2 in VASP"], "why": "It gave no result. The electrons settled in another state when the bands were calculated."}]}